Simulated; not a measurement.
{"formula": "K4Ge(P2S6)2", "space_group": "C2/c", "property": "cell", "units": {"volume": "Å³ per atom", "a": "Å", "b": "Å", "c": "Å", "β": "degrees"}, "notes": ["The measured volume is a single paper's, mostly at room temperature, and other papers' can differ from it by 1 or 2%.", "A calculated cell leaves out zero-point and thermal expansion, unless its method names them.", "The starting structure is a measured one from the Crystallography Open Database, with 42 atoms in the primitive cell.", "The measured cell has been carried to the calculated one's setting, which needn't be its paper's.", "A method without structure_from relaxed the crystal itself. Its time sums all of its runs on this crystal, with any search of magnetic orders. A method with structure_from starts from that ground state, whose runs its time leaves out, and so does one with relaxed_again_from, which then relaxes the crystal by its own method. Runs on elements and free atoms, which many crystals share, are mostly left out too. Machines differ, so like runs' times can differ severalfold. K-points are counted before symmetry."], "caution": "Some of these results are doubtful; see the notes after them.", "measured": [{"quantity": "volume", "value": 25.91, "conditions": "at an unlisted temperature", "source": "Morris et al., Journal of the American Chemical Society, 2012; COD 4119038"}, {"quantity": "a", "value": 12.169, "conditions": "at an unlisted temperature", "source": "Morris et al., Journal of the American Chemical Society, 2012; COD 4119038"}, {"quantity": "b", "value": 7.838, "conditions": "at an unlisted temperature", "source": "Morris et al., Journal of the American Chemical Society, 2012; COD 4119038"}, {"quantity": "c", "value": 23.185, "conditions": "at an unlisted temperature", "source": "Morris et al., Journal of the American Chemical Society, 2012; COD 4119038"}, {"quantity": "β", "value": 100.19, "conditions": "at an unlisted temperature", "source": "Morris et al., Journal of the American Chemical Society, 2012; COD 4119038"}], "calculated": {"the local density approximation": [{"method": "LDA", "program": "our DFT code", "values": {"volume": 23.3, "a": 11.521, "b": 7.576, "c": 22.695, "β": 98.95}, "minus_measured": {"volume": -2.61, "a": -0.648, "b": -0.262, "c": -0.49, "β": -1.24}, "volume_above_measured_percent": -10.1, "vCPU_hours": 0.58, "longest_run": "Our DFT code, LDA single point (42 atoms, 12 k-points, spin-polarised): 29 s on 16 vCPUs (AMD EPYC)"}], "GGAs": [{"method": "AM05", "program": "VASP 6.6.1", "values": {"volume": 28.51, "a": 12.712, "b": 8.15, "c": 23.62, "β": 101.85}, "minus_measured": {"volume": 2.6, "a": 0.543, "b": 0.312, "c": 0.435, "β": 1.66}, "volume_above_measured_percent": 10.0}, {"method": "BLYP", "program": "our DFT code", "caution": "Some of these results are doubtful; see the notes after them.", "values": {"volume": 34.37}, "minus_measured": {"volume": 8.46}, "volume_above_measured_percent": 32.6, "vCPU_hours": 0.91, "longest_run": "Our DFT code, BLYP relaxation (42 atoms, 12 k-points, 13 steps): 1.8 min on 16 vCPUs (Intel Xeon)"}, {"method": "PBE", "program": "VASP 6.6.1", "values": {"volume": 28.79, "a": 12.738, "b": 8.148, "c": 23.767, "β": 101.34}, "minus_measured": {"volume": 2.88, "a": 0.569, "b": 0.31, "c": 0.582, "β": 1.15}, "volume_above_measured_percent": 11.1}, {"method": "PBE", "program": "our DFT code", "values": {"volume": 28.79, "a": 12.724, "b": 8.159, "c": 23.764, "β": 101.35}, "minus_measured": {"volume": 2.88, "a": 0.555, "b": 0.321, "c": 0.579, "β": 1.16}, "volume_above_measured_percent": 11.1, "vCPU_hours": 0.56, "longest_run": "Our DFT code, PBE single point with band energies (42 atoms, 9 k-points, bands at 17 k-points): 36 s on 16 vCPUs (Intel Xeon)"}, {"method": "PBEsol", "program": "our DFT code", "values": {"volume": 25.66, "a": 12.007, "b": 7.87, "c": 23.163, "β": 99.94}, "minus_measured": {"volume": -0.25, "a": -0.162, "b": 0.032, "c": -0.022, "β": -0.25}, "volume_above_measured_percent": -1.0, "vCPU_hours": 0.95, "longest_run": "Our DFT code, PBEsol relaxation (42 atoms, 12 k-points, 8 steps): 70 s on 16 vCPUs (Intel Xeon)"}, {"method": "PBEsol", "program": "VASP 6.6.1", "values": {"volume": 25.63, "a": 12.026, "b": 7.847, "c": 23.159, "β": 99.87}, "minus_measured": {"volume": -0.28, "a": -0.143, "b": 0.009, "c": -0.026, "β": -0.32}, "volume_above_measured_percent": -1.1}, {"method": "revPBE", "program": "our DFT code", "caution": "Some of these results are doubtful; see the notes after them.", "values": {"volume": 34.46}, "minus_measured": {"volume": 8.55}, "volume_above_measured_percent": 33.0, "vCPU_hours": 0.82, "longest_run": "Our DFT code, revPBE single point with band energies (42 atoms, 9 k-points, bands at 37 k-points): 49 s on 16 vCPUs (AMD EPYC)"}, {"method": "RPBE", "program": "our DFT code", "caution": "Some of these results are doubtful; see the notes after them.", "values": {"volume": 34.5}, "minus_measured": {"volume": 8.59}, "volume_above_measured_percent": 33.1, "vCPU_hours": 0.86, "longest_run": "Our DFT code, RPBE relaxation (42 atoms, 12 k-points, 13 steps): 54 s on 16 vCPUs (AMD EPYC)"}], "GGAs with dispersion forces": [{"method": "BEEF-vdW", "program": "VASP 6.6.1", "values": {"volume": 28.41, "a": 12.647, "b": 8.067, "c": 23.819, "β": 100.89}, "minus_measured": {"volume": 2.5, "a": 0.478, "b": 0.229, "c": 0.634, "β": 0.7}, "volume_above_measured_percent": 9.6}, {"method": "optB86b-vdW", "program": "VASP 6.6.1", "values": {"volume": 25.22, "a": 11.937, "b": 7.743, "c": 23.246, "β": 99.62}, "minus_measured": {"volume": -0.69, "a": -0.232, "b": -0.095, "c": 0.061, "β": -0.57}, "volume_above_measured_percent": -2.7}, {"method": "optB88-vdW", "program": "VASP 6.6.1", "values": {"volume": 25.51, "a": 11.99, "b": 7.765, "c": 23.34, "β": 99.55}, "minus_measured": {"volume": -0.4, "a": -0.179, "b": -0.073, "c": 0.155, "β": -0.64}, "volume_above_measured_percent": -1.6}, {"method": "PBE+D3", "program": "our DFT code", "values": {"volume": 24.96, "a": 11.892, "b": 7.727, "c": 23.14, "β": 99.58}, "minus_measured": {"volume": -0.95, "a": -0.277, "b": -0.111, "c": -0.045, "β": -0.61}, "volume_above_measured_percent": -3.7, "vCPU_hours": 0.6, "longest_run": "Our DFT code, PBE+D3 single point with band energies (42 atoms, 12 k-points, bands at 39 k-points): 35 s on 16 vCPUs (Intel Xeon)"}, {"method": "rev-vdW-DF2", "program": "VASP 6.6.1", "values": {"volume": 25.37, "a": 11.965, "b": 7.763, "c": 23.266, "β": 99.6}, "minus_measured": {"volume": -0.54, "a": -0.204, "b": -0.075, "c": 0.081, "β": -0.59}, "volume_above_measured_percent": -2.1}, {"method": "revPBE+D3", "program": "our DFT code", "values": {"volume": 24.43, "a": 11.791, "b": 7.637, "c": 23.098, "β": 99.42}, "minus_measured": {"volume": -1.48, "a": -0.378, "b": -0.201, "c": -0.087, "β": -0.77}, "volume_above_measured_percent": -5.7, "vCPU_hours": 0.75, "longest_run": "Our DFT code, revPBE+D3 single point (42 atoms, 48 k-points): 43 s on 16 vCPUs (Intel Xeon)"}, {"method": "rVV10", "program": "VASP 6.6.1", "values": {"volume": 25.41, "a": 11.955, "b": 7.758, "c": 23.324, "β": 99.3}, "minus_measured": {"volume": -0.5, "a": -0.214, "b": -0.08, "c": 0.139, "β": -0.89}, "volume_above_measured_percent": -1.9}, {"method": "vdW-DF-cx", "program": "VASP 6.6.1", "values": {"volume": 25.32, "a": 11.943, "b": 7.77, "c": 23.247, "β": 99.65}, "minus_measured": {"volume": -0.59, "a": -0.226, "b": -0.068, "c": 0.062, "β": -0.54}, "volume_above_measured_percent": -2.3}, {"method": "vdW-DF2", "program": "VASP 6.6.1", "values": {"volume": 27.73, "a": 12.421, "b": 7.964, "c": 23.89, "β": 99.69}, "minus_measured": {"volume": 1.82, "a": 0.252, "b": 0.126, "c": 0.705, "β": -0.5}, "volume_above_measured_percent": 7.0}, {"method": "vdW-DF3-opt2", "program": "VASP 6.6.1", "values": {"volume": 24.89, "a": 11.861, "b": 7.712, "c": 23.171, "β": 99.41}, "minus_measured": {"volume": -1.02, "a": -0.308, "b": -0.126, "c": -0.014, "β": -0.78}, "volume_above_measured_percent": -3.9}], "meta-GGAs": [{"method": "LAK", "program": "VASP 6.6.1", "values": {"volume": 26.34, "a": 12.272, "b": 7.853, "c": 23.319, "β": 100.07}, "minus_measured": {"volume": 0.43, "a": 0.103, "b": 0.015, "c": 0.134, "β": -0.12}, "volume_above_measured_percent": 1.7}, {"method": "MS2", "program": "VASP 6.6.1", "values": {"volume": 27.18, "a": 12.438, "b": 7.982, "c": 23.409, "β": 100.83}, "minus_measured": {"volume": 1.27, "a": 0.269, "b": 0.144, "c": 0.224, "β": 0.64}, "volume_above_measured_percent": 4.9}, {"method": "revTPSS", "program": "VASP 6.6.1", "values": {"volume": 27.91, "a": 12.529, "b": 8.093, "c": 23.564, "β": 101.14}, "minus_measured": {"volume": 2.0, "a": 0.36, "b": 0.255, "c": 0.379, "β": 0.95}, "volume_above_measured_percent": 7.7}, {"method": "r²SCAN", "program": "our DFT code", "values": {"volume": 26.76, "a": 12.303, "b": 7.932, "c": 23.421, "β": 100.45}, "minus_measured": {"volume": 0.85, "a": 0.134, "b": 0.094, "c": 0.236, "β": 0.26}, "volume_above_measured_percent": 3.3, "vCPU_hours": 0.48, "longest_run": "Our DFT code, r²SCAN single point with band energies (42 atoms, 12 k-points, bands at 37 k-points): 33 s on 16 vCPUs (AMD EPYC)"}, {"method": "r²SCAN", "program": "VASP 6.6.1", "values": {"volume": 26.73, "a": 12.302, "b": 7.928, "c": 23.411, "β": 100.43}, "minus_measured": {"volume": 0.82, "a": 0.133, "b": 0.09, "c": 0.226, "β": 0.24}, "volume_above_measured_percent": 3.2}, {"method": "r²SCAN", "program": "ABINIT 10.8.3", "values": {"volume": 26.84, "a": 12.31, "b": 7.94, "c": 23.455, "β": 100.41}, "minus_measured": {"volume": 0.93, "a": 0.141, "b": 0.102, "c": 0.27, "β": 0.22}, "volume_above_measured_percent": 3.6}, {"method": "r²SCAN+D3", "program": "our DFT code", "values": {"volume": 25.27, "a": 11.993, "b": 7.756, "c": 23.161, "β": 99.85}, "minus_measured": {"volume": -0.64, "a": -0.176, "b": -0.082, "c": -0.024, "β": -0.34}, "volume_above_measured_percent": -2.5, "vCPU_hours": 0.6, "longest_run": "Our DFT code, r²SCAN+D3 relaxation (42 atoms, 12 k-points, 8 steps): 42 s on 16 vCPUs (AMD EPYC)"}, {"method": "r²SCAN+D4", "program": "our DFT code", "values": {"volume": 25.72, "a": 12.087, "b": 7.813, "c": 23.236, "β": 100.06}, "minus_measured": {"volume": -0.19, "a": -0.082, "b": -0.025, "c": 0.051, "β": -0.13}, "volume_above_measured_percent": -0.7, "vCPU_hours": 0.63, "longest_run": "Our DFT code, r²SCAN+D4 single point with band energies (42 atoms, 12 k-points, bands at 40 k-points): 42 s on 16 vCPUs (AMD EPYC)"}, {"method": "r²SCAN+rVV10", "program": "our DFT code", "values": {"volume": 25.31, "a": 11.992, "b": 7.764, "c": 23.176, "β": 99.81}, "minus_measured": {"volume": -0.6, "a": -0.177, "b": -0.074, "c": -0.009, "β": -0.38}, "volume_above_measured_percent": -2.3, "vCPU_hours": 0.91, "longest_run": "Our DFT code, r²SCAN+rVV10 single point (42 atoms, 12 k-points, spin-polarised): 65 s on 16 vCPUs (Intel Xeon)"}, {"method": "r²SCAN-L", "program": "VASP 6.6.1", "values": {"volume": 26.3, "a": 12.215, "b": 7.873, "c": 23.343, "β": 100.21}, "minus_measured": {"volume": 0.39, "a": 0.046, "b": 0.035, "c": 0.158, "β": 0.02}, "volume_above_measured_percent": 1.5}, {"method": "SCAN", "program": "VASP 6.6.1", "values": {"volume": 26.27, "a": 12.212, "b": 7.877, "c": 23.31, "β": 100.27}, "minus_measured": {"volume": 0.36, "a": 0.043, "b": 0.039, "c": 0.125, "β": 0.08}, "volume_above_measured_percent": 1.4}], "hybrid functionals": [{"method": "B3LYP", "program": "our DFT code", "caution": "Some of these results are doubtful; see the notes after them.", "values": {"volume": 32.37, "a": 13.702, "b": 8.331, "c": 24.596, "β": 104.44}, "minus_measured": {"volume": 6.46, "a": 1.533, "b": 0.493, "c": 1.411, "β": 4.25}, "volume_above_measured_percent": 24.9, "vCPU_hours": 7.0, "longest_run": "Our DFT code, B3LYP relaxation (42 atoms, 9 k-points, 13 steps): 5.3 min on 32 vCPUs (Intel Xeon)"}, {"method": "HSE06", "program": "our DFT code", "values": {"volume": 28.35, "a": 12.688, "b": 8.122, "c": 23.596, "β": 101.63}, "minus_measured": {"volume": 2.44, "a": 0.519, "b": 0.284, "c": 0.411, "β": 1.44}, "volume_above_measured_percent": 9.4, "vCPU_hours": 2.7, "longest_run": "Our DFT code, HSE06 relaxation (42 atoms, 9 k-points, 9 steps): 2.4 min on 32 vCPUs (Intel Xeon)"}, {"method": "HSE06+D3", "program": "our DFT code", "values": {"volume": 24.23, "a": 11.79, "b": 7.642, "c": 22.914, "β": 99.67}, "minus_measured": {"volume": -1.68, "a": -0.379, "b": -0.196, "c": -0.271, "β": -0.52}, "volume_above_measured_percent": -6.5, "vCPU_hours": 3.2, "longest_run": "Our DFT code, HSE06+D3 relaxation (42 atoms, 9 k-points, 8 steps): 2.6 min on 32 vCPUs (AMD EPYC)"}, {"method": "HSEsol", "program": "our DFT code", "values": {"volume": 26.08, "a": 12.169, "b": 7.903, "c": 23.167, "β": 100.48}, "minus_measured": {"volume": 0.17, "a": 0.0, "b": 0.065, "c": -0.018, "β": 0.29}, "volume_above_measured_percent": 0.7, "vCPU_hours": 11, "longest_run": "Our DFT code, HSEsol single point with band energies (42 atoms, 9 k-points, bands at 2 k-points): 10 min on 32 vCPUs (AMD EPYC)"}, {"method": "PBE0", "program": "our DFT code", "values": {"volume": 28.29, "a": 12.682, "b": 8.114, "c": 23.577, "β": 101.59}, "minus_measured": {"volume": 2.38, "a": 0.513, "b": 0.276, "c": 0.392, "β": 1.4}, "volume_above_measured_percent": 9.2, "vCPU_hours": 4.4, "longest_run": "Our DFT code, PBE0 relaxation (42 atoms, 9 k-points, 9 steps): 4.7 min on 32 vCPUs (AMD EPYC)"}, {"method": "r²SCAN0", "program": "our DFT code", "values": {"volume": 26.78, "a": 12.342, "b": 7.954, "c": 23.33, "β": 100.78}, "minus_measured": {"volume": 0.87, "a": 0.173, "b": 0.116, "c": 0.145, "β": 0.59}, "volume_above_measured_percent": 3.4, "vCPU_hours": 2.2, "longest_run": "Our DFT code, r²SCAN0 relaxation (42 atoms, 9 k-points, 10 steps): 1.7 min on 32 vCPUs (AMD EPYC)"}, {"method": "r²SCANh", "program": "our DFT code", "values": {"volume": 26.78, "a": 12.318, "b": 7.946, "c": 23.382, "β": 100.59}, "minus_measured": {"volume": 0.87, "a": 0.149, "b": 0.108, "c": 0.197, "β": 0.4}, "volume_above_measured_percent": 3.4, "vCPU_hours": 2.3, "longest_run": "Our DFT code, r²SCANh relaxation (42 atoms, 9 k-points, 9 steps): 1.7 min on 32 vCPUs (AMD EPYC)"}]}, "without_a_value": [{"methods": ["OFR2 in VASP"], "why": "Our set-up doesn't run it."}], "notes_on_the_results": {"notes_on_several_methods": [{"methods": ["BLYP", "revPBE", "RPBE", "B3LYP"], "note": "Its relaxation moved far from the starting structure, so its bonding may differ from the real crystal's."}]}}